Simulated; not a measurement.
{"formula": "Mg2Si", "space_group": "Fm-3m", "property": "sound and Debye temperature", "units": {"Debye temperature": "K"}, "notes": ["The starting structure is a measured one from the Crystallography Open Database, with 3 atoms in the primitive cell.", "A method without structure_from relaxed the crystal itself. Its time sums all of its runs on this crystal, with any search of magnetic orders. A method with structure_from starts from that ground state, whose runs its time leaves out, and so does one with relaxed_again_from, which then relaxes the crystal by its own method. Runs on elements and free atoms, which many crystals share, are mostly left out too. Machines differ, so like runs' times can differ severalfold. K-points are counted before symmetry."], "measured": [{"quantity": "Debye temperature", "value": 578, "source": "quoted by Chernatynskiy and Phillpot, Physical Review B, 2015"}], "calculated": {"the local density approximation": [{"method": "LDA, from the elastic constants", "program": "our DFT code", "structure_from": "LDA", "calculation": "Christoffel's equation for sound", "values": {"Debye temperature": 583}, "minus_measured": {"Debye temperature": 5}, "vCPU_hours": 0.17, "longest_run": "Our DFT code, LDA relaxation in a fixed cell for the elastic constants (3 atoms, 17×17×17 k-mesh, 3 steps): 32 s on 16 vCPUs (Intel Xeon)"}], "GGAs": [{"method": "AM05, from the elastic constants", "program": "VASP 6.6.1", "structure_from": "AM05", "calculation": "Christoffel's equation for sound", "values": {"Debye temperature": 571}, "minus_measured": {"Debye temperature": -7}}, {"method": "BLYP, from the elastic constants", "program": "our DFT code", "structure_from": "BLYP", "calculation": "Christoffel's equation for sound", "values": {"Debye temperature": 556}, "minus_measured": {"Debye temperature": -22}, "vCPU_hours": 0.049, "longest_run": "Our DFT code, BLYP relaxation in a fixed cell for the elastic constants (3 atoms, 16×16×16 k-mesh, 3 steps): 6 s on 16 vCPUs (Intel Xeon)"}, {"method": "PBE, from the elastic constants", "program": "our DFT code", "structure_from": "PBE", "calculation": "Christoffel's equation for sound", "values": {"Debye temperature": 566}, "minus_measured": {"Debye temperature": -12}, "vCPU_hours": 0.12, "longest_run": "Our DFT code, PBE relaxation in a fixed cell for the elastic constants (3 atoms, 16×16×16 k-mesh, 3 steps): 20 s on 16 vCPUs (Intel Xeon)"}, {"method": "PBEsol, from the elastic constants", "program": "our DFT code", "structure_from": "PBEsol", "calculation": "Christoffel's equation for sound", "values": {"Debye temperature": 572}, "minus_measured": {"Debye temperature": -6}, "vCPU_hours": 0.17, "longest_run": "Our DFT code, PBEsol relaxation in a fixed cell for the elastic constants (3 atoms, 17×17×17 k-mesh, 3 steps): 20 s on 16 vCPUs (Intel Xeon)"}, {"method": "revPBE, from the elastic constants", "program": "our DFT code", "structure_from": "revPBE", "calculation": "Christoffel's equation for sound", "values": {"Debye temperature": 560}, "minus_measured": {"Debye temperature": -18}, "vCPU_hours": 0.08, "longest_run": "Our DFT code, revPBE relaxation in a fixed cell for the elastic constants (3 atoms, 16×16×16 k-mesh, 3 steps): 13 s on 16 vCPUs (Intel Xeon)"}, {"method": "RPBE, from the elastic constants", "program": "our DFT code", "structure_from": "RPBE", "calculation": "Christoffel's equation for sound", "values": {"Debye temperature": 559}, "minus_measured": {"Debye temperature": -19}, "vCPU_hours": 0.044, "longest_run": "Our DFT code, RPBE relaxation in a fixed cell for the elastic constants (3 atoms, 16×16×16 k-mesh, 3 steps): 5 s on 16 vCPUs (Intel Xeon)"}], "GGAs with dispersion forces": [{"method": "BEEF-vdW, from the elastic constants", "program": "VASP 6.6.1", "structure_from": "BEEF-vdW", "calculation": "Christoffel's equation for sound", "values": {"Debye temperature": 578}, "minus_measured": {"Debye temperature": 0}}, {"method": "optB86b-vdW, from the elastic constants", "program": "VASP 6.6.1", "structure_from": "optB86b-vdW", "calculation": "Christoffel's equation for sound", "values": {"Debye temperature": 570}, "minus_measured": {"Debye temperature": -8}}, {"method": "optB88-vdW, from the elastic constants", "program": "VASP 6.6.1", "structure_from": "optB88-vdW", "calculation": "Christoffel's equation for sound", "values": {"Debye temperature": 568}, "minus_measured": {"Debye temperature": -10}}, {"method": "PBE+D3, from the elastic constants", "program": "our DFT code", "structure_from": "PBE+D3", "calculation": "Christoffel's equation for sound", "values": {"Debye temperature": 586}, "minus_measured": {"Debye temperature": 8}, "vCPU_hours": 0.1, "longest_run": "Our DFT code, PBE+D3 relaxation in a fixed cell for the elastic constants (3 atoms, 17×17×17 k-mesh, 3 steps): 16 s on 16 vCPUs (Intel Xeon)"}, {"method": "rev-vdW-DF2, from the elastic constants", "program": "VASP 6.6.1", "structure_from": "rev-vdW-DF2", "calculation": "Christoffel's equation for sound", "values": {"Debye temperature": 567}, "minus_measured": {"Debye temperature": -11}}, {"method": "revPBE+D3, from the elastic constants", "program": "our DFT code", "structure_from": "revPBE+D3", "calculation": "Christoffel's equation for sound", "values": {"Debye temperature": 596}, "minus_measured": {"Debye temperature": 18}, "vCPU_hours": 0.049, "longest_run": "Our DFT code, revPBE+D3 relaxation in a fixed cell for the elastic constants (3 atoms, 17×17×17 k-mesh, 3 steps): 6 s on 16 vCPUs (Intel Xeon)"}, {"method": "rVV10, from the elastic constants", "program": "VASP 6.6.1", "structure_from": "rVV10", "calculation": "Christoffel's equation for sound", "values": {"Debye temperature": 563}, "minus_measured": {"Debye temperature": -15}}, {"method": "vdW-DF-cx, from the elastic constants", "program": "VASP 6.6.1", "structure_from": "vdW-DF-cx", "calculation": "Christoffel's equation for sound", "values": {"Debye temperature": 569}, "minus_measured": {"Debye temperature": -9}}, {"method": "vdW-DF2, from the elastic constants", "program": "VASP 6.6.1", "structure_from": "vdW-DF2", "calculation": "Christoffel's equation for sound", "values": {"Debye temperature": 552}, "minus_measured": {"Debye temperature": -26}}, {"method": "vdW-DF3-opt2, from the elastic constants", "program": "VASP 6.6.1", "structure_from": "vdW-DF3-opt2", "calculation": "Christoffel's equation for sound", "values": {"Debye temperature": 568}, "minus_measured": {"Debye temperature": -10}}], "meta-GGAs": [{"method": "LAK, from the elastic constants", "program": "VASP 6.6.1", "structure_from": "LAK", "calculation": "Christoffel's equation for sound", "values": {"Debye temperature": 620}, "minus_measured": {"Debye temperature": 42}}, {"method": "MS2, from the elastic constants", "program": "VASP 6.6.1", "structure_from": "MS2", "calculation": "Christoffel's equation for sound", "values": {"Debye temperature": 597}, "minus_measured": {"Debye temperature": 19}}, {"method": "OFR2, from the elastic constants", "program": "VASP 6.6.1", "structure_from": "OFR2", "calculation": "Christoffel's equation for sound", "values": {"Debye temperature": 588}, "minus_measured": {"Debye temperature": 10}}, {"method": "revTPSS, from the elastic constants", "program": "VASP 6.6.1", "structure_from": "revTPSS", "calculation": "Christoffel's equation for sound", "values": {"Debye temperature": 572}, "minus_measured": {"Debye temperature": -6}}, {"method": "r²SCAN+D3, from the elastic constants", "program": "our DFT code", "structure_from": "r²SCAN+D3", "calculation": "Christoffel's equation for sound", "values": {"Debye temperature": 607}, "minus_measured": {"Debye temperature": 29}, "vCPU_hours": 0.056, "longest_run": "Our DFT code, r²SCAN+D3 relaxation in a fixed cell for the elastic constants (3 atoms, 9×9×9 k-mesh, 3 steps): 26 s on 4 vCPUs (Intel Xeon)"}, {"method": "r²SCAN+D4, from the elastic constants", "program": "our DFT code", "structure_from": "r²SCAN+D4", "calculation": "Christoffel's equation for sound", "values": {"Debye temperature": 603}, "minus_measured": {"Debye temperature": 25}, "vCPU_hours": 0.022, "longest_run": "Our DFT code, r²SCAN+D4 relaxation in a fixed cell for the elastic constants (3 atoms, 9×9×9 k-mesh, 3 steps): 10 s on 4 vCPUs (Intel Xeon)"}, {"method": "r²SCAN+rVV10, from the elastic constants", "program": "our DFT code", "structure_from": "r²SCAN+rVV10", "calculation": "Christoffel's equation for sound", "values": {"Debye temperature": 600}, "minus_measured": {"Debye temperature": 22}, "vCPU_hours": 0.4, "longest_run": "Our DFT code, r²SCAN+rVV10 relaxation in a fixed cell for the elastic constants (3 atoms, 17×17×17 k-mesh, 3 steps): 76 s on 16 vCPUs (Intel Xeon)"}, {"method": "r²SCAN, from the elastic constants", "program": "our DFT code", "structure_from": "r²SCAN", "calculation": "Christoffel's equation for sound", "values": {"Debye temperature": 598}, "minus_measured": {"Debye temperature": 20}, "vCPU_hours": 0.02, "longest_run": "Our DFT code, r²SCAN relaxation in a fixed cell for the elastic constants (3 atoms, 9×9×9 k-mesh, 3 steps): 10 s on 4 vCPUs (Intel Xeon)"}, {"method": "r²SCAN, from the elastic constants", "program": "VASP 6.6.1", "structure_from": "r²SCAN", "calculation": "Christoffel's equation for sound", "values": {"Debye temperature": 601}, "minus_measured": {"Debye temperature": 23}}, {"method": "SCAN, from the elastic constants", "program": "VASP 6.6.1", "structure_from": "SCAN", "calculation": "Christoffel's equation for sound", "values": {"Debye temperature": 603}, "minus_measured": {"Debye temperature": 25}}], "hybrid functionals": [{"method": "B3LYP, from the polycrystal's moduli", "program": "our DFT code", "structure_from": "B3LYP", "calculation": "small strains in a hybrid", "notes": ["Our DFT code strained the relaxed crystal in B3LYP. Its stresses are corrected for a coarse k-mesh by runs of r²SCAN."], "values": {"Debye temperature": 586}, "minus_measured": {"Debye temperature": 8}, "vCPU_hours": 0.45, "longest_run": "Our DFT code, B3LYP relaxation in a fixed cell for the elastic constants (3 atoms, 5×5×5 k-mesh, 3 steps): 52 s on 16 vCPUs (AMD EPYC)"}, {"method": "HSE06+D3, from the polycrystal's moduli", "program": "our DFT code", "structure_from": "HSE06+D3", "calculation": "small strains in HSE06", "notes": ["Our DFT code strained the relaxed crystal in HSE06+D3. Its stresses are corrected for a coarse k-mesh by runs of r²SCAN+rVV10."], "values": {"Debye temperature": 615}, "minus_measured": {"Debye temperature": 37}, "vCPU_hours": 0.65, "longest_run": "Our DFT code, r²SCAN+rVV10 relaxation in a fixed cell for the elastic constants (3 atoms, 17×17×17 k-mesh, 3 steps): 50 s on 16 vCPUs (Intel Xeon)"}, {"method": "HSE06, from the polycrystal's moduli", "program": "our DFT code", "structure_from": "HSE06", "calculation": "small strains in HSE06", "notes": ["Our DFT code strained the relaxed crystal in HSE06. Its stresses are corrected for a coarse k-mesh by runs of r²SCAN."], "values": {"Debye temperature": 591}, "minus_measured": {"Debye temperature": 13}, "vCPU_hours": 0.18, "longest_run": "Our DFT code, r²SCAN relaxation in a fixed cell for the elastic constants (3 atoms, 17×17×17 k-mesh, 3 steps): 13 s on 16 vCPUs (Intel Xeon)"}, {"method": "HSEsol, from the polycrystal's moduli", "program": "our DFT code", "structure_from": "HSEsol", "calculation": "small strains in a hybrid", "notes": ["Our DFT code strained the relaxed crystal in HSEsol. Its stresses are corrected for a coarse k-mesh by runs of r²SCAN."], "values": {"Debye temperature": 594}, "minus_measured": {"Debye temperature": 16}, "vCPU_hours": 0.22, "longest_run": "Our DFT code, r²SCAN relaxation in a fixed cell for the elastic constants (3 atoms, 17×17×17 k-mesh, 3 steps): 15 s on 16 vCPUs (Intel Xeon)"}, {"method": "PBE0, from the polycrystal's moduli", "program": "our DFT code", "structure_from": "PBE0", "calculation": "small strains in a hybrid", "notes": ["Our DFT code strained the relaxed crystal in PBE0. Its stresses are corrected for a coarse k-mesh by runs of r²SCAN."], "values": {"Debye temperature": 595}, "minus_measured": {"Debye temperature": 17}, "vCPU_hours": 0.22, "longest_run": "Our DFT code, r²SCAN relaxation in a fixed cell for the elastic constants (3 atoms, 17×17×17 k-mesh, 3 steps): 15 s on 16 vCPUs (Intel Xeon)"}, {"method": "r²SCAN0, from the polycrystal's moduli", "program": "our DFT code", "structure_from": "r²SCAN0", "calculation": "small strains in a hybrid", "notes": ["Our DFT code strained the relaxed crystal in r²SCAN0. Its stresses are corrected for a coarse k-mesh by runs of r²SCAN."], "values": {"Debye temperature": 610}, "minus_measured": {"Debye temperature": 32}, "vCPU_hours": 0.53, "longest_run": "Our DFT code, r²SCAN0 relaxation in a fixed cell for the elastic constants (3 atoms, 5×5×5 k-mesh, 3 steps): 64 s on 16 vCPUs (AMD EPYC)"}, {"method": "r²SCANh, from the polycrystal's moduli", "program": "our DFT code", "structure_from": "r²SCANh", "calculation": "small strains in a hybrid", "notes": ["Our DFT code strained the relaxed crystal in r²SCANh. Its stresses are corrected for a coarse k-mesh by runs of r²SCAN."], "values": {"Debye temperature": 604}, "minus_measured": {"Debye temperature": 26}, "vCPU_hours": 0.29, "longest_run": "Our DFT code, r²SCANh relaxation in a fixed cell for the elastic constants (3 atoms, 5×5×5 k-mesh, 2 steps): 17 s on 16 vCPUs (AMD EPYC)"}]}}